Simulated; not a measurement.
{"formula": "TiN", "space_group": "Fm-3m", "property": "heat capacity and entropy", "units": {"heat capacity": "J/(K·mol of atoms)", "standard entropy": "J/(K·mol of atoms)"}, "notes": ["A measured heat capacity is at constant pressure, and so tends to lie above one at constant volume. It also includes any share of the spins and of the conduction electrons.", "A measured entropy includes any share of the spins and of the conduction electrons, and what expansion adds, which a value at a fixed volume leaves out.", "The starting structure is a measured one from the Crystallography Open Database, with 2 atoms in the primitive cell.", "A method without structure_from relaxed the crystal itself. Its time sums all of its runs on this crystal, with any search of magnetic orders. A method with structure_from starts from that ground state, whose runs its time leaves out, and so does one with relaxed_again_from, which then relaxes the crystal by its own method. Runs on elements and free atoms, which many crystals share, are mostly left out too. Machines differ, so like runs' times can differ severalfold. K-points are counted before symmetry."], "measured": [{"quantity": "heat capacity", "value": 18.55, "conditions": "at 298 K", "source": "quoted by Ushakov et al., Materials, 2019"}, {"quantity": "standard entropy", "value": 15.15, "conditions": "at 298 K", "source": "quoted by Ushakov et al., Materials, 2019"}], "calculated": {"learned potentials": [{"method": "PET-MAD", "program": "the learned potential PET-MAD", "relaxed_again_from": "r²SCAN", "calculation": "harmonic phonons in a learned potential", "qualified_as": {"heat capacity": "harmonic, at constant volume, on a structure that the potential relaxed and DFT didn't, at 298 K", "standard entropy": "harmonic, on a structure that the potential relaxed and DFT didn't, at 298 K"}, "values": {"heat capacity": 19.0, "standard entropy": 17.2}, "minus_measured": {"heat capacity": 0.4, "standard entropy": 2.0}, "vCPU_hours": 0.024, "longest_run": "phonopy, phonon spectrum and thermal properties from given force constants (2 atoms): 2 s on 4 vCPUs (Intel Xeon)"}, {"method": "PET-MAD, quasi-harmonic to first order, at constant pressure, on a structure that the potential relaxed and DFT didn't, at 300 K", "program": "the learned potential PET-MAD", "relaxed_again_from": "r²SCAN", "calculation": "quasi-harmonic phonons in a learned potential", "values": {"heat capacity": 19.3}, "minus_measured": {"heat capacity": 0.8}, "vCPU_hours": 0.044, "longest_run": "The learned potential PET-MAD, relaxation, and quasi-harmonic phonons in supercells (2-atom unit cell): 29 s on 4 vCPUs (AMD EPYC)"}, {"method": "PET-OMAD", "program": "the learned potential PET-OMAD", "relaxed_again_from": "r²SCAN", "calculation": "harmonic phonons in a learned potential", "qualified_as": {"heat capacity": "harmonic, at constant volume, on a structure that the potential relaxed and DFT didn't, at 298 K", "standard entropy": "harmonic, on a structure that the potential relaxed and DFT didn't, at 298 K"}, "values": {"heat capacity": 18.2, "standard entropy": 15.4}, "minus_measured": {"heat capacity": -0.4, "standard entropy": 0.2}, "vCPU_hours": 0.019, "longest_run": "phonopy, phonon spectrum and thermal properties from given force constants (2 atoms): 2 s on 4 vCPUs (Intel Xeon)"}, {"method": "PET-OMAD, quasi-harmonic to first order, at constant pressure, on a structure that the potential relaxed and DFT didn't, at 300 K", "program": "the learned potential PET-OMAD", "relaxed_again_from": "r²SCAN", "calculation": "quasi-harmonic phonons in a learned potential", "values": {"heat capacity": 18.6}, "minus_measured": {"heat capacity": 0.1}, "vCPU_hours": 0.033, "longest_run": "The learned potential PET-OMAD, relaxation, and quasi-harmonic phonons in supercells (2-atom unit cell): 23 s on 4 vCPUs (AMD EPYC)"}, {"method": "PET-OMat", "program": "the learned potential PET-OMat", "relaxed_again_from": "r²SCAN", "calculation": "harmonic phonons in a learned potential", "qualified_as": {"heat capacity": "harmonic, at constant volume, on a structure that the potential relaxed and DFT didn't, at 298 K", "standard entropy": "harmonic, on a structure that the potential relaxed and DFT didn't, at 298 K"}, "values": {"heat capacity": 19.0, "standard entropy": 16.9}, "minus_measured": {"heat capacity": 0.4, "standard entropy": 1.7}, "vCPU_hours": 0.019, "longest_run": "phonopy, phonon spectrum and thermal properties from given force constants (2 atoms): 2 s on 4 vCPUs (Intel Xeon)"}, {"method": "PET-OMat, quasi-harmonic to first order, at constant pressure, on a structure that the potential relaxed and DFT didn't, at 300 K", "program": "the learned potential PET-OMat", "relaxed_again_from": "r²SCAN", "calculation": "quasi-harmonic phonons in a learned potential", "values": {"heat capacity": 19.4}, "minus_measured": {"heat capacity": 0.8}, "vCPU_hours": 0.033, "longest_run": "The learned potential PET-OMat, relaxation, and quasi-harmonic phonons in supercells (2-atom unit cell): 23 s on 4 vCPUs (AMD EPYC)"}], "GGAs": [{"method": "PBEsol", "program": "dft", "relaxed_again_from": "r²SCAN", "calculation": "harmonic phonons", "qualified_as": {"heat capacity": "harmonic, at constant volume, at 298 K, on the crystal relaxed again in that", "standard entropy": "harmonic, at 298 K, on the crystal relaxed again in that"}, "values": {"heat capacity": 18.2, "standard entropy": 14.8}, "minus_measured": {"heat capacity": -0.4, "standard entropy": -0.3}, "vCPU_hours": 1.3, "longest_run": "PBEsol single point (8 atoms, 3,456 k-points): 75 s on 16 vCPUs (Intel Xeon)"}, {"method": "PBEsol, quasi-harmonic to first order, at constant pressure, with the electrons' part, if any, at 300 K, on the crystal relaxed again in that", "program": "The DFT code; the learned potential PET-OMAD; the learned potential PET-MAD; the learned potential PET-OMat", "relaxed_again_from": "r²SCAN", "calculation": "quasi-harmonic phonons", "notes": ["Learned potentials only chose its wavevectors and screened its stability."], "values": {"heat capacity": 18.8}, "minus_measured": {"heat capacity": 0.2}, "vCPU_hours": 0.24, "longest_run": "PBEsol single point (8 atoms, 385 k-points): 28 s on 4 vCPUs (Intel Xeon)"}], "meta-GGAs": [{"method": "r²SCAN", "program": "dft", "structure_from": "r²SCAN", "calculation": "harmonic phonons", "qualified_as": {"heat capacity": "harmonic, at constant volume, at 298 K", "standard entropy": "harmonic, at 298 K"}, "values": {"heat capacity": 18.3, "standard entropy": 15.2}, "minus_measured": {"heat capacity": -0.2, "standard entropy": 0.0}, "vCPU_hours": 2.3, "longest_run": "r²SCAN single point (8 atoms, 3,456 k-points): 2.1 min on 16 vCPUs (Intel Xeon)"}, {"method": "r²SCAN, quasi-harmonic to first order, at constant pressure, with the electrons' part, if any, at 300 K", "program": "The DFT code; the learned potential PET-OMAD; the learned potential PET-MAD; the learned potential PET-OMat", "structure_from": "r²SCAN", "calculation": "quasi-harmonic phonons", "notes": ["Learned potentials only chose its wavevectors and screened its stability."], "values": {"heat capacity": 18.9}, "minus_measured": {"heat capacity": 0.3}, "vCPU_hours": 0.45, "longest_run": "r²SCAN single point (8 atoms, 385 k-points): 57 s on 4 vCPUs (Intel Xeon)"}]}}